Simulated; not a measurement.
{"formula": "AgCl", "space_group": "Fm-3m", "property": "thermal conductivity of the lattice", "units": {"thermal conductivity of the lattice": "W/(m K)"}, "notes": ["Defects scatter too, so a real sample's value tends to lie below a perfect crystal's.", "The starting structure is a measured one from the Crystallography Open Database, with 2 atoms in the primitive cell.", "A method without structure_from relaxed the crystal itself. Its time sums all of its runs on this crystal, with any search of magnetic orders. A method with structure_from starts from that ground state, whose runs its time leaves out, and so does one with relaxed_again_from, which then relaxes the crystal by its own method. Runs on elements and free atoms, which many crystals share, are mostly left out too. Machines differ, so like runs' times can differ severalfold. K-points are counted before symmetry."], "measured": [{"quantity": "thermal conductivity of the lattice", "value": 1, "conditions": "at 300 K, by the transient plane source technique", "source": "quoted by Toher et al., arXiv:1407.7789, 2014"}], "calculated": {"other methods": [{"method": "Slack's formula on r²SCAN's elastic constants, at 300 K", "program": "dft", "structure_from": "r²SCAN", "calculation": "Christoffel's equation for sound", "notes": ["This is Slack's formula, with a Grüneisen parameter that is only guessed from Poisson's ratio. No scattering of phonons was calculated, and it is often over twofold off."], "values": {"thermal conductivity of the lattice": 0.449}, "minus_measured": {"thermal conductivity of the lattice": -0.551}, "vCPU_hours": 0.01, "longest_run": "r²SCAN relaxation in a fixed cell for the elastic constants (2 atoms, 432 k-points, 1 step): 6 s on 4 vCPUs (Intel Xeon)"}]}}